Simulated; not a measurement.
{"formula": "PrScO3", "space_group": "Pnma", "property": "cell", "units": {"volume": "Å³ per atom", "a": "Å", "b": "Å", "c": "Å"}, "notes": ["The measured volume is a single paper's, mostly at room temperature, and other papers' can differ from it by 1 or 2%.", "A calculated cell leaves out zero-point and thermal expansion, unless its method names them.", "The starting structure is a measured one from the Crystallography Open Database, with 20 atoms in the primitive cell.", "Our PAW files hold the 4f electrons of Pr in the core, as those of a trivalent ion, so its 4f moments and levels are left out unless a method treats that shell by name.", "A method without structure_from relaxed the crystal itself. Its time sums all of its runs on this crystal, with any search of magnetic orders. A method with structure_from starts from that ground state, whose runs its time leaves out, and so does one with relaxed_again_from, which then relaxes the crystal by its own method. Runs on elements and free atoms, which many crystals share, are mostly left out too. Machines differ, so like runs' times can differ severalfold. K-points are counted before symmetry."], "measured": [{"quantity": "volume", "value": 13.01, "conditions": "at 298 K", "source": "Gesing et al., Zeitschrift für Kristallographie - New Crystal Structures 224, 365, 2009; COD 8103032"}, {"quantity": "a", "value": 5.78, "conditions": "at 298 K", "source": "Gesing et al., Zeitschrift für Kristallographie - New Crystal Structures 224, 365, 2009; COD 8103032"}, {"quantity": "b", "value": 8.025, "conditions": "at 298 K", "source": "Gesing et al., Zeitschrift für Kristallographie - New Crystal Structures 224, 365, 2009; COD 8103032"}, {"quantity": "c", "value": 5.608, "conditions": "at 298 K", "source": "Gesing et al., Zeitschrift für Kristallographie - New Crystal Structures 224, 365, 2009; COD 8103032"}], "calculated": {"the local density approximation": [{"method": "LDA", "program": "our DFT code", "values": {"volume": 12.58, "a": 5.734, "b": 7.925, "c": 5.538}, "minus_measured": {"volume": -0.43, "a": -0.046, "b": -0.1, "c": -0.07}, "volume_above_measured_percent": -3.2, "vCPU_hours": 0.16, "longest_run": "Our DFT code, LDA relaxation (20 atoms, 36 k-points, 7 steps): 61 s on 4 vCPUs (Intel Xeon)"}], "GGAs": [{"method": "AM05", "program": "VASP 6.6.1", "values": {"volume": 12.94, "a": 5.783, "b": 8.016, "c": 5.583}, "minus_measured": {"volume": -0.07, "a": 0.003, "b": -0.009, "c": -0.025}, "volume_above_measured_percent": -0.5}, {"method": "BLYP", "program": "our DFT code", "values": {"volume": 13.79, "a": 5.909, "b": 8.194, "c": 5.696}, "minus_measured": {"volume": 0.78, "a": 0.129, "b": 0.169, "c": 0.088}, "volume_above_measured_percent": 6.0, "vCPU_hours": 0.2, "longest_run": "Our DFT code, BLYP relaxation (20 atoms, 36 k-points, 9 steps): 82 s on 4 vCPUs (Intel Xeon)"}, {"method": "PBE", "program": "VASP 6.6.1", "values": {"volume": 13.35, "a": 5.842, "b": 8.105, "c": 5.639}, "minus_measured": {"volume": 0.34, "a": 0.062, "b": 0.08, "c": 0.031}, "volume_above_measured_percent": 2.6}, {"method": "PBE", "program": "our DFT code", "values": {"volume": 13.39, "a": 5.848, "b": 8.112, "c": 5.644}, "minus_measured": {"volume": 0.38, "a": 0.068, "b": 0.087, "c": 0.036}, "volume_above_measured_percent": 2.9, "vCPU_hours": 0.17, "longest_run": "Our DFT code, PBE relaxation (20 atoms, 36 k-points, 6 steps): 53 s on 4 vCPUs (Intel Xeon)"}, {"method": "PBEsol", "program": "our DFT code", "values": {"volume": 12.93, "a": 5.784, "b": 8.007, "c": 5.584}, "minus_measured": {"volume": -0.08, "a": 0.004, "b": -0.018, "c": -0.024}, "volume_above_measured_percent": -0.6, "vCPU_hours": 0.16, "longest_run": "Our DFT code, PBEsol relaxation (20 atoms, 36 k-points, 6 steps): 42 s on 4 vCPUs (Intel Xeon)"}, {"method": "PBEsol", "program": "VASP 6.6.1", "values": {"volume": 12.9, "a": 5.778, "b": 8.001, "c": 5.579}, "minus_measured": {"volume": -0.11, "a": -0.002, "b": -0.024, "c": -0.029}, "volume_above_measured_percent": -0.9}, {"method": "revPBE", "program": "our DFT code", "values": {"volume": 13.64, "a": 5.883, "b": 8.172, "c": 5.675}, "minus_measured": {"volume": 0.63, "a": 0.103, "b": 0.147, "c": 0.067}, "volume_above_measured_percent": 4.9, "vCPU_hours": 0.16, "longest_run": "Our DFT code, revPBE relaxation (20 atoms, 36 k-points, 6 steps): 57 s on 4 vCPUs (Intel Xeon)"}, {"method": "RPBE", "program": "our DFT code", "values": {"volume": 13.74, "a": 5.896, "b": 8.195, "c": 5.687}, "minus_measured": {"volume": 0.73, "a": 0.116, "b": 0.17, "c": 0.079}, "volume_above_measured_percent": 5.6, "vCPU_hours": 0.16, "longest_run": "Our DFT code, RPBE relaxation (20 atoms, 36 k-points, 6 steps): 59 s on 4 vCPUs (Intel Xeon)"}], "GGAs with dispersion forces": [{"method": "BEEF-vdW", "program": "VASP 6.6.1", "values": {"volume": 13.47, "a": 5.859, "b": 8.127, "c": 5.659}, "minus_measured": {"volume": 0.46, "a": 0.079, "b": 0.102, "c": 0.051}, "volume_above_measured_percent": 3.6}, {"method": "optB86b-vdW", "program": "VASP 6.6.1", "values": {"volume": 13.09, "a": 5.808, "b": 8.039, "c": 5.608}, "minus_measured": {"volume": 0.08, "a": 0.028, "b": 0.014, "c": 0.0}, "volume_above_measured_percent": 0.7}, {"method": "optB88-vdW", "program": "VASP 6.6.1", "values": {"volume": 13.22, "a": 5.827, "b": 8.063, "c": 5.626}, "minus_measured": {"volume": 0.21, "a": 0.047, "b": 0.038, "c": 0.018}, "volume_above_measured_percent": 1.6}, {"method": "PBE+D3", "program": "our DFT code", "values": {"volume": 13.12, "a": 5.812, "b": 8.049, "c": 5.611}, "minus_measured": {"volume": 0.11, "a": 0.032, "b": 0.024, "c": 0.003}, "volume_above_measured_percent": 0.9, "vCPU_hours": 0.16, "longest_run": "Our DFT code, PBE+D3 relaxation (20 atoms, 36 k-points, 7 steps): 59 s on 4 vCPUs (Intel Xeon)"}, {"method": "rev-vdW-DF2", "program": "VASP 6.6.1", "values": {"volume": 13.12, "a": 5.812, "b": 8.044, "c": 5.611}, "minus_measured": {"volume": 0.11, "a": 0.032, "b": 0.019, "c": 0.003}, "volume_above_measured_percent": 0.9}, {"method": "revPBE+D3", "program": "our DFT code", "values": {"volume": 13.13, "a": 5.812, "b": 8.051, "c": 5.612}, "minus_measured": {"volume": 0.12, "a": 0.032, "b": 0.026, "c": 0.004}, "volume_above_measured_percent": 1.0, "vCPU_hours": 0.15, "longest_run": "Our DFT code, revPBE+D3 relaxation (20 atoms, 36 k-points, 6 steps): 54 s on 4 vCPUs (Intel Xeon)"}, {"method": "rVV10", "program": "VASP 6.6.1", "values": {"volume": 13.48, "a": 5.866, "b": 8.113, "c": 5.665}, "minus_measured": {"volume": 0.47, "a": 0.086, "b": 0.088, "c": 0.057}, "volume_above_measured_percent": 3.6}, {"method": "vdW-DF-cx", "program": "VASP 6.6.1", "values": {"volume": 12.98, "a": 5.791, "b": 8.014, "c": 5.593}, "minus_measured": {"volume": -0.03, "a": 0.011, "b": -0.011, "c": -0.015}, "volume_above_measured_percent": -0.2}, {"method": "vdW-DF2", "program": "VASP 6.6.1", "values": {"volume": 13.97, "a": 5.935, "b": 8.223, "c": 5.725}, "minus_measured": {"volume": 0.96, "a": 0.155, "b": 0.198, "c": 0.117}, "volume_above_measured_percent": 7.4}, {"method": "vdW-DF3-opt2", "program": "VASP 6.6.1", "values": {"volume": 13.06, "a": 5.804, "b": 8.03, "c": 5.604}, "minus_measured": {"volume": 0.05, "a": 0.024, "b": 0.005, "c": -0.004}, "volume_above_measured_percent": 0.4}], "meta-GGAs": [{"method": "LAK", "program": "VASP 6.6.1", "values": {"volume": 13.45, "a": 5.85, "b": 8.125, "c": 5.659}, "minus_measured": {"volume": 0.44, "a": 0.07, "b": 0.1, "c": 0.051}, "volume_above_measured_percent": 3.4}, {"method": "MS2", "program": "VASP 6.6.1", "values": {"volume": 13.02, "a": 5.782, "b": 8.046, "c": 5.596}, "minus_measured": {"volume": 0.01, "a": 0.002, "b": 0.021, "c": -0.012}, "volume_above_measured_percent": 0.1}, {"method": "revTPSS", "program": "VASP 6.6.1", "values": {"volume": 13.13, "a": 5.808, "b": 8.055, "c": 5.615}, "minus_measured": {"volume": 0.12, "a": 0.028, "b": 0.03, "c": 0.007}, "volume_above_measured_percent": 1.0}, {"method": "r²SCAN", "program": "our DFT code", "values": {"volume": 13.15, "a": 5.812, "b": 8.054, "c": 5.618}, "minus_measured": {"volume": 0.14, "a": 0.032, "b": 0.029, "c": 0.01}, "volume_above_measured_percent": 1.1, "vCPU_hours": 0.15, "longest_run": "Our DFT code, r²SCAN single point (20 atoms, 150 k-points): 26 s on 4 vCPUs (Intel Xeon)"}, {"method": "r²SCAN", "program": "VASP 6.6.1", "values": {"volume": 13.12, "a": 5.806, "b": 8.051, "c": 5.613}, "minus_measured": {"volume": 0.11, "a": 0.026, "b": 0.026, "c": 0.005}, "volume_above_measured_percent": 0.9}, {"method": "r²SCAN+D3", "program": "our DFT code", "values": {"volume": 13.03, "a": 5.794, "b": 8.027, "c": 5.603}, "minus_measured": {"volume": 0.02, "a": 0.014, "b": 0.002, "c": -0.005}, "volume_above_measured_percent": 0.2, "vCPU_hours": 0.16, "longest_run": "Our DFT code, r²SCAN+D3 single point (20 atoms, 150 k-points): 27 s on 4 vCPUs (Intel Xeon)"}, {"method": "r²SCAN+D4", "program": "our DFT code", "values": {"volume": 13.06, "a": 5.797, "b": 8.035, "c": 5.607}, "minus_measured": {"volume": 0.05, "a": 0.017, "b": 0.01, "c": -0.001}, "volume_above_measured_percent": 0.4, "vCPU_hours": 0.16, "longest_run": "Our DFT code, r²SCAN+D4 relaxation (20 atoms, 36 k-points, 6 steps): 26 s on 4 vCPUs (Intel Xeon)"}, {"method": "r²SCAN+rVV10", "program": "our DFT code", "values": {"volume": 13.04, "a": 5.795, "b": 8.029, "c": 5.605}, "minus_measured": {"volume": 0.03, "a": 0.015, "b": 0.004, "c": -0.003}, "volume_above_measured_percent": 0.3, "vCPU_hours": 0.16, "longest_run": "Our DFT code, r²SCAN+rVV10 single point (20 atoms, 36 k-points, spin-polarised): 22 s on 4 vCPUs (Intel Xeon)"}, {"method": "SCAN", "program": "VASP 6.6.1", "values": {"volume": 13.04, "a": 5.79, "b": 8.039, "c": 5.603}, "minus_measured": {"volume": 0.03, "a": 0.01, "b": 0.014, "c": -0.005}, "volume_above_measured_percent": 0.3}], "hybrid functionals": [{"method": "B3LYP", "program": "our DFT code", "values": {"volume": 13.44, "a": 5.858, "b": 8.119, "c": 5.652}, "minus_measured": {"volume": 0.43, "a": 0.078, "b": 0.094, "c": 0.044}, "volume_above_measured_percent": 3.4, "vCPU_hours": 1.0, "longest_run": "Our DFT code, B3LYP relaxation (20 atoms, 18 k-points, 6 steps): 2.2 min on 16 vCPUs (AMD EPYC)"}, {"method": "HSE06", "program": "our DFT code", "values": {"volume": 13.09, "a": 5.805, "b": 8.041, "c": 5.606}, "minus_measured": {"volume": 0.08, "a": 0.025, "b": 0.016, "c": -0.002}, "volume_above_measured_percent": 0.6, "vCPU_hours": 1.1, "longest_run": "Our DFT code, HSE06 single point with band energies (20 atoms, 24 k-points, bands at 3 k-points): 1.7 min on 16 vCPUs (Intel Xeon)"}, {"method": "HSE06+D3", "program": "our DFT code", "values": {"volume": 12.75, "a": 5.755, "b": 7.966, "c": 5.563}, "minus_measured": {"volume": -0.26, "a": -0.025, "b": -0.059, "c": -0.045}, "volume_above_measured_percent": -2.0, "vCPU_hours": 1.0, "longest_run": "Our DFT code, HSE06+D3 relaxation (20 atoms, 18 k-points, 6 steps): 2.0 min on 16 vCPUs (AMD EPYC)"}, {"method": "HSEsol", "program": "our DFT code", "values": {"volume": 12.78, "a": 5.759, "b": 7.972, "c": 5.567}, "minus_measured": {"volume": -0.23, "a": -0.021, "b": -0.053, "c": -0.041}, "volume_above_measured_percent": -1.7, "vCPU_hours": 0.99, "longest_run": "Our DFT code, HSEsol relaxation (20 atoms, 18 k-points, 6 steps): 2.1 min on 16 vCPUs (AMD EPYC)"}, {"method": "PBE0", "program": "our DFT code", "values": {"volume": 13.09, "a": 5.805, "b": 8.041, "c": 5.608}, "minus_measured": {"volume": 0.08, "a": 0.025, "b": 0.016, "c": 0.0}, "volume_above_measured_percent": 0.6, "vCPU_hours": 0.82, "longest_run": "Our DFT code, PBE0 relaxation (20 atoms, 18 k-points, 4 steps): 91 s on 16 vCPUs (AMD EPYC)"}, {"method": "r²SCAN0", "program": "our DFT code", "values": {"volume": 12.99, "a": 5.787, "b": 8.018, "c": 5.598}, "minus_measured": {"volume": -0.02, "a": 0.007, "b": -0.007, "c": -0.01}, "volume_above_measured_percent": -0.1, "vCPU_hours": 1.5, "longest_run": "Our DFT code, r²SCAN0 relaxation (20 atoms, 18 k-points, 6 steps): 4.1 min on 16 vCPUs (Intel Xeon)"}, {"method": "r²SCANh", "program": "our DFT code", "values": {"volume": 13.08, "a": 5.803, "b": 8.04, "c": 5.609}, "minus_measured": {"volume": 0.07, "a": 0.023, "b": 0.015, "c": 0.001}, "volume_above_measured_percent": 0.6, "vCPU_hours": 0.98, "longest_run": "Our DFT code, r²SCANh relaxation (20 atoms, 18 k-points, 4 steps): 1.9 min on 16 vCPUs (AMD EPYC)"}]}, "without_a_value": [{"methods": ["HSE06 in VASP"], "why": "Our set-up doesn't run it."}, {"methods": ["r²SCAN in ABINIT"], "why": "Our set-up doesn't run it."}, {"methods": ["r²SCAN-L in VASP"], "why": "Our set-up doesn't run it."}, {"methods": ["OFR2 in VASP"], "why": "Our set-up doesn't run it."}]}